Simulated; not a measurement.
{"formula": "NiSO4", "space_group": "Cmcm", "property": "cell", "units": {"volume": "Å³ per atom", "a": "Å", "b": "Å", "c": "Å"}, "notes": ["The measured volume is a single paper's, mostly at room temperature, and other papers' can differ from it by 1 or 2%.", "A calculated cell leaves out zero-point and thermal expansion, unless its method names them.", "The starting structure is a measured one from the Crystallography Open Database, with 12 atoms in the primitive cell.", "The ground states with a U are in r²SCAN+U (U = 2.4 eV on Ni) and PBE+U (U = 6.2 eV on Ni).", "Each ground state has the lowest of a few collinear magnetic orders, which needn't be the real crystal's.", "A method without structure_from relaxed the crystal itself. Its time sums all of its runs on this crystal, with any search of magnetic orders. A method with structure_from starts from that ground state, whose runs its time leaves out, and so does one with relaxed_again_from, which then relaxes the crystal by its own method. Runs on elements and free atoms, which many crystals share, are mostly left out too. Machines differ, so like runs' times can differ severalfold. K-points are counted before symmetry."], "measured": [{"quantity": "volume", "value": 10.68, "conditions": "at an unlisted temperature", "source": "Dimaras, Acta Crystallographica 10, 313, 1957; COD 2310561"}, {"quantity": "a", "value": 5.155, "conditions": "at an unlisted temperature", "source": "Dimaras, Acta Crystallographica 10, 313, 1957; COD 2310561"}, {"quantity": "b", "value": 7.842, "conditions": "at an unlisted temperature", "source": "Dimaras, Acta Crystallographica 10, 313, 1957; COD 2310561"}, {"quantity": "c", "value": 6.338, "conditions": "at an unlisted temperature", "source": "Dimaras, Acta Crystallographica 10, 313, 1957; COD 2310561"}], "calculated": {"learned potentials": [{"method": "PET-OMATPES (a learned potential that was trained on r²SCAN), at its own relaxed structure and not DFT's", "program": "UPET 0.3.1; MACE 0.3.16; ASE 3.30", "calculation": "a look by learned potentials", "values": {"volume": 10.54}, "minus_measured": {"volume": -0.14}, "vCPU_hours": 0.53, "longest_run": "The learned potentials MACE-MPA-0, PET-MAD, PET-OMat and PET-OMATPES, relaxation in each (32 atoms): 1.9 min on 4 vCPUs (AMD EPYC)"}], "the local density approximation": [{"method": "LDA", "program": "our DFT code", "values": {"volume": 9.99, "a": 5.091, "b": 7.711, "c": 6.107}, "minus_measured": {"volume": -0.69, "a": -0.064, "b": -0.131, "c": -0.231}, "volume_above_measured_percent": -6.4, "magnetic_order": "antiferromagnetic", "vCPU_hours": 0.61, "longest_run": "Our DFT code, LDA single point with band energies (24 atoms, 160 k-points, bands at 116 k-points, spin-polarised): 41 s on 16 vCPUs (AMD EPYC)"}], "GGAs": [{"method": "AM05", "program": "VASP 6.6.1", "values": {"volume": 10.64, "a": 5.151, "b": 7.874, "c": 6.297}, "minus_measured": {"volume": -0.04, "a": -0.004, "b": 0.032, "c": -0.041}, "volume_above_measured_percent": -0.3, "magnetic_order": "antiferromagnetic"}, {"method": "BLYP", "program": "our DFT code", "values": {"volume": 11.57, "a": 5.243, "b": 8.075, "c": 6.557}, "minus_measured": {"volume": 0.89, "a": 0.088, "b": 0.233, "c": 0.219}, "volume_above_measured_percent": 8.3, "magnetic_order": "antiferromagnetic", "vCPU_hours": 0.48, "longest_run": "Our DFT code, BLYP single point (24 atoms, 54 k-points, spin-polarised, light settings): 22 s on 4 vCPUs (Intel Xeon)"}, {"method": "PBE", "program": "VASP 6.6.1", "values": {"volume": 11.11, "a": 5.199, "b": 7.97, "c": 6.437}, "minus_measured": {"volume": 0.43, "a": 0.044, "b": 0.128, "c": 0.099}, "volume_above_measured_percent": 4.1, "magnetic_order": "antiferromagnetic"}, {"method": "PBE", "program": "our DFT code", "values": {"volume": 11.12, "a": 5.201, "b": 7.971, "c": 6.438}, "minus_measured": {"volume": 0.44, "a": 0.046, "b": 0.129, "c": 0.1}, "volume_above_measured_percent": 4.2, "magnetic_order": "antiferromagnetic", "vCPU_hours": 0.5, "longest_run": "Our DFT code, PBE single point (24 atoms, 54 k-points, spin-polarised, light settings): 24 s on 4 vCPUs (Intel Xeon)"}, {"method": "PBEsol", "program": "our DFT code", "values": {"volume": 10.5, "a": 5.144, "b": 7.836, "c": 6.251}, "minus_measured": {"volume": -0.18, "a": -0.011, "b": -0.006, "c": -0.087}, "volume_above_measured_percent": -1.7, "magnetic_order": "antiferromagnetic", "vCPU_hours": 0.6, "longest_run": "Our DFT code, PBEsol single point with band energies (24 atoms, 144 k-points, bands at 116 k-points, spin-polarised): 24 s on 16 vCPUs (Intel Xeon)"}, {"method": "PBEsol", "program": "VASP 6.6.1", "values": {"volume": 10.51, "a": 5.146, "b": 7.837, "c": 6.254}, "minus_measured": {"volume": -0.17, "a": -0.009, "b": -0.005, "c": -0.084}, "volume_above_measured_percent": -1.6, "magnetic_order": "antiferromagnetic"}, {"method": "revPBE", "program": "our DFT code", "values": {"volume": 11.56, "a": 5.245, "b": 8.064, "c": 6.561}, "minus_measured": {"volume": 0.88, "a": 0.09, "b": 0.222, "c": 0.223}, "volume_above_measured_percent": 8.3, "magnetic_order": "antiferromagnetic", "vCPU_hours": 0.47, "longest_run": "Our DFT code, revPBE single point with band energies (12 atoms, 320 k-points, bands at 113 k-points, spin-polarised): 22 s on 16 vCPUs (Intel Xeon)"}, {"method": "RPBE", "program": "our DFT code", "values": {"volume": 11.71, "a": 5.262, "b": 8.092, "c": 6.603}, "minus_measured": {"volume": 1.03, "a": 0.107, "b": 0.25, "c": 0.265}, "volume_above_measured_percent": 9.7, "magnetic_order": "antiferromagnetic", "vCPU_hours": 0.48, "longest_run": "Our DFT code, RPBE single point (24 atoms, 42 k-points, spin-polarised, light settings): 22 s on 4 vCPUs (Intel Xeon)"}], "GGAs with dispersion forces": [{"method": "BEEF-vdW", "program": "VASP 6.6.1", "values": {"volume": 11.28, "a": 5.233, "b": 7.983, "c": 6.479}, "minus_measured": {"volume": 0.6, "a": 0.078, "b": 0.141, "c": 0.141}, "volume_above_measured_percent": 5.6, "magnetic_order": "antiferromagnetic"}, {"method": "optB86b-vdW", "program": "VASP 6.6.1", "values": {"volume": 10.6, "a": 5.192, "b": 7.831, "c": 6.26}, "minus_measured": {"volume": -0.08, "a": 0.037, "b": -0.011, "c": -0.078}, "volume_above_measured_percent": -0.7, "magnetic_order": "antiferromagnetic"}, {"method": "optB88-vdW", "program": "VASP 6.6.1", "values": {"volume": 10.73, "a": 5.205, "b": 7.862, "c": 6.296}, "minus_measured": {"volume": 0.05, "a": 0.05, "b": 0.02, "c": -0.042}, "volume_above_measured_percent": 0.5, "magnetic_order": "antiferromagnetic"}, {"method": "PBE+D3", "program": "our DFT code", "caution": "Some of these results are doubtful; see the notes after them.", "values": {"volume": 10.77, "a": 5.194, "b": 7.882, "c": 6.313}, "minus_measured": {"volume": 0.09, "a": 0.039, "b": 0.04, "c": -0.025}, "volume_above_measured_percent": 0.9, "magnetic_order": "antiferromagnetic", "vCPU_hours": 0.53, "longest_run": "Our DFT code, PBE+D3 single point (24 atoms, 54 k-points, spin-polarised, light settings): 21 s on 4 vCPUs (Intel Xeon)", "notes_on_the_results": {"notes": ["D3's coefficients change steeply with this crystal's size, which may have given it a false cell, energy, modulus or magnetic order."]}}, {"method": "rev-vdW-DF2", "program": "VASP 6.6.1", "values": {"volume": 10.66, "a": 5.191, "b": 7.846, "c": 6.279}, "minus_measured": {"volume": -0.02, "a": 0.036, "b": 0.004, "c": -0.059}, "volume_above_measured_percent": -0.2, "magnetic_order": "antiferromagnetic"}, {"method": "revPBE+D3", "program": "our DFT code", "caution": "Some of these results are doubtful; see the notes after them.", "values": {"volume": 10.79, "a": 5.217, "b": 7.873, "c": 6.302}, "minus_measured": {"volume": 0.11, "a": 0.062, "b": 0.031, "c": -0.036}, "volume_above_measured_percent": 1.0, "magnetic_order": "antiferromagnetic", "vCPU_hours": 0.38, "longest_run": "Our DFT code, revPBE+D3 single point (12 atoms, 320 k-points, spin-polarised): 17 s on 4 vCPUs (Intel Xeon)", "notes_on_the_results": {"notes": ["D3's coefficients change steeply with this crystal's size, which may have given it a false cell, energy, modulus or magnetic order."]}}, {"method": "rVV10", "program": "VASP 6.6.1", "values": {"volume": 10.93, "a": 5.218, "b": 7.908, "c": 6.358}, "minus_measured": {"volume": 0.25, "a": 0.063, "b": 0.066, "c": 0.02}, "volume_above_measured_percent": 2.4, "magnetic_order": "antiferromagnetic"}, {"method": "vdW-DF-cx", "program": "VASP 6.6.1", "values": {"volume": 10.51, "a": 5.18, "b": 7.814, "c": 6.232}, "minus_measured": {"volume": -0.17, "a": 0.025, "b": -0.028, "c": -0.106}, "volume_above_measured_percent": -1.6, "magnetic_order": "antiferromagnetic"}, {"method": "vdW-DF2", "program": "VASP 6.6.1", "values": {"volume": 11.52, "a": 5.276, "b": 8.041, "c": 6.517}, "minus_measured": {"volume": 0.84, "a": 0.121, "b": 0.199, "c": 0.179}, "volume_above_measured_percent": 7.9, "magnetic_order": "antiferromagnetic"}, {"method": "vdW-DF3-opt2", "program": "VASP 6.6.1", "values": {"volume": 10.58, "a": 5.183, "b": 7.828, "c": 6.26}, "minus_measured": {"volume": -0.1, "a": 0.028, "b": -0.014, "c": -0.078}, "volume_above_measured_percent": -0.9, "magnetic_order": "antiferromagnetic"}], "meta-GGAs": [{"method": "LAK", "program": "VASP 6.6.1", "values": {"volume": 10.89, "a": 5.181, "b": 7.889, "c": 6.395}, "minus_measured": {"volume": 0.21, "a": 0.026, "b": 0.047, "c": 0.057}, "volume_above_measured_percent": 2.0, "magnetic_order": "antiferromagnetic"}, {"method": "MS2", "program": "VASP 6.6.1", "values": {"volume": 10.65, "a": 5.15, "b": 7.851, "c": 6.321}, "minus_measured": {"volume": -0.03, "a": -0.005, "b": 0.009, "c": -0.017}, "volume_above_measured_percent": -0.2, "magnetic_order": "antiferromagnetic"}, {"method": "revTPSS", "program": "VASP 6.6.1", "values": {"volume": 10.77, "a": 5.175, "b": 7.891, "c": 6.327}, "minus_measured": {"volume": 0.09, "a": 0.02, "b": 0.049, "c": -0.011}, "volume_above_measured_percent": 0.8, "magnetic_order": "antiferromagnetic"}, {"method": "r²SCAN", "program": "our DFT code", "values": {"volume": 10.63, "a": 5.163, "b": 7.85, "c": 6.293}, "minus_measured": {"volume": -0.05, "a": 0.008, "b": 0.008, "c": -0.045}, "volume_above_measured_percent": -0.4, "magnetic_order": "antiferromagnetic", "vCPU_hours": 0.44, "longest_run": "Our DFT code, r²SCAN single point (24 atoms, 144 k-points, spin-polarised): 65 s on 4 vCPUs (Intel Xeon Platinum 8375C)"}, {"method": "r²SCAN", "program": "VASP 6.6.1", "values": {"volume": 10.61, "a": 5.158, "b": 7.84, "c": 6.296}, "minus_measured": {"volume": -0.07, "a": 0.003, "b": -0.002, "c": -0.042}, "volume_above_measured_percent": -0.6, "magnetic_order": "antiferromagnetic"}, {"method": "r²SCAN", "program": "ABINIT 10.8.3", "values": {"volume": 10.62, "a": 5.162, "b": 7.843, "c": 6.295}, "minus_measured": {"volume": -0.06, "a": 0.007, "b": 0.001, "c": -0.043}, "volume_above_measured_percent": -0.5, "magnetic_order": "antiferromagnetic"}, {"method": "r²SCAN+D3", "program": "our DFT code", "values": {"volume": 10.49, "a": 5.157, "b": 7.812, "c": 6.248}, "minus_measured": {"volume": -0.19, "a": 0.002, "b": -0.03, "c": -0.09}, "volume_above_measured_percent": -1.8, "magnetic_order": "antiferromagnetic", "vCPU_hours": 0.44, "longest_run": "Our DFT code, r²SCAN+D3 single point with band energies (24 atoms, 144 k-points, bands at 28 k-points, spin-polarised): 24 s on 16 vCPUs (AMD EPYC)"}, {"method": "r²SCAN+D4", "program": "our DFT code", "values": {"volume": 10.5, "a": 5.158, "b": 7.813, "c": 6.251}, "minus_measured": {"volume": -0.18, "a": 0.003, "b": -0.029, "c": -0.087}, "volume_above_measured_percent": -1.7, "magnetic_order": "antiferromagnetic", "vCPU_hours": 0.53, "longest_run": "Our DFT code, r²SCAN+D4 single point with band energies (24 atoms, 144 k-points, bands at 28 k-points, spin-polarised): 39 s on 16 vCPUs (Intel Xeon)"}, {"method": "r²SCAN+rVV10", "program": "our DFT code", "values": {"volume": 10.45, "a": 5.159, "b": 7.797, "c": 6.232}, "minus_measured": {"volume": -0.23, "a": 0.004, "b": -0.045, "c": -0.106}, "volume_above_measured_percent": -2.2, "magnetic_order": "antiferromagnetic", "vCPU_hours": 0.6, "longest_run": "Our DFT code, r²SCAN+rVV10 single point (24 atoms, 144 k-points, spin-polarised): 25 s on 16 vCPUs (Intel Xeon)"}], "functionals with a Hubbard U": [{"method": "PBE+U", "program": "our DFT code", "values": {"volume": 11.36, "a": 5.223, "b": 8.014, "c": 6.511}, "minus_measured": {"volume": 0.68, "a": 0.068, "b": 0.172, "c": 0.173}, "volume_above_measured_percent": 6.4, "magnetic_order": "antiferromagnetic", "vCPU_hours": 0.39, "longest_run": "Our DFT code, PBE+U single point (12 atoms, 288 k-points, spin-polarised): 19 s on 4 vCPUs (Intel Xeon)"}, {"method": "r²SCAN+U", "program": "our DFT code", "values": {"volume": 10.71, "a": 5.17, "b": 7.864, "c": 6.323}, "minus_measured": {"volume": 0.03, "a": 0.015, "b": 0.022, "c": -0.015}, "volume_above_measured_percent": 0.3, "magnetic_order": "antiferromagnetic", "vCPU_hours": 0.44, "longest_run": "Our DFT code, r²SCAN+U single point with band energies (24 atoms, 144 k-points, bands at 73 k-points, spin-polarised): 1.9 min on 4 vCPUs (Intel Xeon Platinum 8375C)"}], "hybrid functionals": [{"method": "B3LYP", "program": "our DFT code", "values": {"volume": 11.16, "a": 5.189, "b": 7.978, "c": 6.47}, "minus_measured": {"volume": 0.48, "a": 0.034, "b": 0.136, "c": 0.132}, "volume_above_measured_percent": 4.5, "magnetic_order": "antiferromagnetic", "vCPU_hours": 2.7, "longest_run": "Our DFT code, B3LYP single point (24 atoms, 24 k-points, spin-polarised): 1.8 min on 16 vCPUs (AMD EPYC)"}, {"method": "HSE06", "program": "our DFT code", "values": {"volume": 10.84, "a": 5.158, "b": 7.897, "c": 6.388}, "minus_measured": {"volume": 0.16, "a": 0.003, "b": 0.055, "c": 0.05}, "volume_above_measured_percent": 1.6, "magnetic_order": "antiferromagnetic", "vCPU_hours": 3.4, "longest_run": "Our DFT code, HSE06 single point (24 atoms, 24 k-points, spin-polarised): 3.2 min on 16 vCPUs (Intel Xeon)"}, {"method": "HSE06+D3", "program": "our DFT code", "caution": "Some of these results are doubtful; see the notes after them.", "values": {"volume": 10.52, "a": 5.143, "b": 7.808, "c": 6.286}, "minus_measured": {"volume": -0.16, "a": -0.012, "b": -0.034, "c": -0.052}, "volume_above_measured_percent": -1.5, "magnetic_order": "antiferromagnetic", "vCPU_hours": 3.1, "longest_run": "Our DFT code, HSE06+D3 relaxation (12 atoms, 48 k-points, spin-polarised, 6 steps): 2.1 min on 16 vCPUs (Intel Xeon)", "notes_on_the_results": {"notes": ["D3's coefficients change steeply with this crystal's size, which may have given it a false cell, energy, modulus or magnetic order."]}}, {"method": "HSEsol", "program": "our DFT code", "values": {"volume": 10.42, "a": 5.113, "b": 7.806, "c": 6.265}, "minus_measured": {"volume": -0.26, "a": -0.042, "b": -0.036, "c": -0.073}, "volume_above_measured_percent": -2.4, "magnetic_order": "antiferromagnetic", "vCPU_hours": 8.7, "longest_run": "Our DFT code, HSEsol single point with band energies (24 atoms, 36 k-points, bands at 4 k-points, spin-polarised): 8.4 min on 16 vCPUs (Intel Xeon)"}, {"method": "PBE0", "program": "our DFT code", "values": {"volume": 10.82, "a": 5.153, "b": 7.897, "c": 6.384}, "minus_measured": {"volume": 0.14, "a": -0.002, "b": 0.055, "c": 0.046}, "volume_above_measured_percent": 1.4, "magnetic_order": "antiferromagnetic", "vCPU_hours": 2.5, "longest_run": "Our DFT code, PBE0 relaxation (24 atoms, 24 k-points, spin-polarised, 7 steps): 2.1 min on 16 vCPUs (Intel Xeon)"}, {"method": "r²SCAN0", "program": "our DFT code", "values": {"volume": 10.55, "a": 5.137, "b": 7.822, "c": 6.3}, "minus_measured": {"volume": -0.13, "a": -0.018, "b": -0.02, "c": -0.038}, "volume_above_measured_percent": -1.2, "magnetic_order": "antiferromagnetic", "vCPU_hours": 4.3, "longest_run": "Our DFT code, r²SCAN0 single point (24 atoms, 24 k-points, spin-polarised): 5.8 min on 16 vCPUs (AMD EPYC)"}, {"method": "r²SCANh", "program": "our DFT code", "values": {"volume": 10.59, "a": 5.151, "b": 7.836, "c": 6.295}, "minus_measured": {"volume": -0.09, "a": -0.004, "b": -0.006, "c": -0.043}, "volume_above_measured_percent": -0.8, "magnetic_order": "antiferromagnetic", "vCPU_hours": 2.2, "longest_run": "Our DFT code, r²SCANh single point (24 atoms, 24 k-points, spin-polarised): 93 s on 16 vCPUs (AMD EPYC)"}]}, "without_a_value": [{"methods": ["SCAN in VASP"], "why": "Our set-up doesn't run it."}, {"methods": ["r²SCAN-L in VASP"], "why": "Our set-up doesn't run it."}, {"methods": ["OFR2 in VASP"], "why": "Our set-up doesn't run it."}]}